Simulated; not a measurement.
{"formula": "YSb", "space_group": "Fm-3m", "property": "formation and cohesive energy", "units": {"formation energy": "eV per atom", "cohesive energy": "eV per atom"}, "notes": ["A measured enthalpy of formation is usually for about 298 K, and from the elements in their standard states. It includes zero-point motion and the heat that the compound and its elements take up from 0 K, which a calculated formation energy leaves out.", "The measured volume is a single paper's, mostly at room temperature, and other papers' can differ from it by 1 or 2%.", "The starting structure is a measured one from the Crystallography Open Database, with 2 atoms in the primitive cell.", "A method without structure_from relaxed the crystal itself. Its time sums all of its runs on this crystal, with any search of magnetic orders. A method with structure_from starts from that ground state, whose runs its time leaves out, and so does one with relaxed_again_from, which then relaxes the crystal by its own method. Runs on elements and free atoms, which many crystals share, are mostly left out too. Machines differ, so like runs' times can differ severalfold. K-points are counted before symmetry."], "measured": [{"quantity": "enthalpy of formation", "value": -1.292, "conditions": "give or take 0.049, by direct synthesis calorimetry, taken here to be of the form with space group Fm-3m", "source": "Meschel and Nash, Russian Journal of Physical Chemistry A, 2020"}, {"quantity": "cohesive energy", "value": 4.83, "conditions": "as an enthalpy, which we made from the first enthalpy of formation above and the elements' measured enthalpies of atomisation at 298 K", "source": "for the elements, Li, A Compendium of Geochemistry, 2000, Table I-2, mostly from the NBS tables of 1982", "remark": "Vibrations, and the free atoms' spin–orbit coupling, usually put such a value below the cohesive energy that is calculated without them, most of all with light or with heavy elements."}], "calculated": {"the local density approximation": [{"method": "LDA", "program": "our DFT code", "notes": ["Its PAW files were made for PBE, and in tests two programs' LDA formation energies typically differed by 0.01 eV per atom, and by 0.02 in oxides."], "values": {"formation energy": -1.245}, "minus_measured": {"formation energy": 0.047}, "volume_above_measured_percent": -5.0, "vCPU_hours": 0.03, "longest_run": "Our DFT code, LDA relaxation (2 atoms, 16×16×16 k-mesh, 4 steps): 11 s on 4 vCPUs (Intel Xeon)"}], "GGAs": [{"method": "BLYP", "program": "our DFT code", "values": {"formation energy": -1.2}, "minus_measured": {"formation energy": 0.092}, "volume_above_measured_percent": 7.2, "vCPU_hours": 0.03, "longest_run": "Our DFT code, BLYP relaxation (2 atoms, 15×15×15 k-mesh, 4 steps): 10 s on 4 vCPUs (Intel Xeon)"}, {"method": "PBE", "program": "our DFT code", "values": {"formation energy": -1.18}, "minus_measured": {"formation energy": 0.112}, "volume_above_measured_percent": 2.0, "vCPU_hours": 0.021, "longest_run": "Our DFT code, PBE relaxation (2 atoms, 12×12×12 k-mesh, 4 steps): 6 s on 4 vCPUs (Intel Xeon)"}, {"method": "PBEsol", "program": "our DFT code", "values": {"formation energy": -1.211}, "minus_measured": {"formation energy": 0.081}, "volume_above_measured_percent": -2.3, "vCPU_hours": 0.023, "longest_run": "Our DFT code, PBEsol relaxation (2 atoms, 15×15×15 k-mesh, 4 steps): 7 s on 4 vCPUs (Intel Xeon)"}, {"method": "revPBE", "program": "our DFT code", "values": {"formation energy": -1.167}, "minus_measured": {"formation energy": 0.125}, "volume_above_measured_percent": 4.1, "vCPU_hours": 0.026, "longest_run": "Our DFT code, revPBE relaxation (2 atoms, 15×15×15 k-mesh, 4 steps): 8 s on 4 vCPUs (Intel Xeon)"}, {"method": "RPBE", "program": "our DFT code", "values": {"formation energy": -1.163}, "minus_measured": {"formation energy": 0.129}, "volume_above_measured_percent": 4.9, "vCPU_hours": 0.028, "longest_run": "Our DFT code, RPBE relaxation (2 atoms, 15×15×15 k-mesh, 4 steps): 10 s on 4 vCPUs (Intel Xeon)"}], "GGAs with dispersion forces": [{"method": "BEEF-vdW", "program": "VASP 6.6.1", "values": {"formation energy": -1.139}, "minus_measured": {"formation energy": 0.153}, "volume_above_measured_percent": 3.3}, {"method": "optB86b-vdW", "program": "VASP 6.6.1", "values": {"formation energy": -1.231}, "minus_measured": {"formation energy": 0.061}, "volume_above_measured_percent": -0.5}, {"method": "PBE+D3", "program": "our DFT code", "values": {"formation energy": -1.211}, "minus_measured": {"formation energy": 0.081}, "volume_above_measured_percent": -1.9, "vCPU_hours": 0.031, "longest_run": "Our DFT code, PBE+D3 relaxation (2 atoms, 15×15×15 k-mesh, 4 steps): 9 s on 4 vCPUs (Intel Xeon)"}, {"method": "rev-vdW-DF2", "program": "VASP 6.6.1", "values": {"formation energy": -1.224}, "minus_measured": {"formation energy": 0.068}, "volume_above_measured_percent": -0.4}, {"method": "revPBE+D3", "program": "our DFT code", "values": {"formation energy": -1.216}, "minus_measured": {"formation energy": 0.076}, "volume_above_measured_percent": -3.2, "vCPU_hours": 0.023, "longest_run": "Our DFT code, revPBE+D3 relaxation (2 atoms, 12×12×12 k-mesh, 5 steps): 5 s on 4 vCPUs (Intel Xeon)"}, {"method": "rVV10", "program": "VASP 6.6.1", "values": {"formation energy": -1.13}, "minus_measured": {"formation energy": 0.162}, "volume_above_measured_percent": 4.0}, {"method": "vdW-DF-cx", "program": "VASP 6.6.1", "values": {"formation energy": -1.234}, "minus_measured": {"formation energy": 0.058}, "volume_above_measured_percent": -1.5}, {"method": "vdW-DF2", "program": "VASP 6.6.1", "values": {"formation energy": -1.149}, "minus_measured": {"formation energy": 0.143}, "volume_above_measured_percent": 9.8}, {"method": "vdW-DF3-opt2", "program": "VASP 6.6.1", "values": {"formation energy": -1.226}, "minus_measured": {"formation energy": 0.066}, "volume_above_measured_percent": -0.4}], "meta-GGAs": [{"method": "LAK", "program": "VASP 6.6.1", "values": {"formation energy": -1.178}, "minus_measured": {"formation energy": 0.114}, "volume_above_measured_percent": 7.0, "notes_on_the_results": {"notes": ["Its formation energy is from hcp Y (space group P6_3/mmc, ferromagnetic in LAK, unlike the real metal) and rhombohedral Sb (space group R-3m)."]}}, {"method": "MS2", "program": "VASP 6.6.1", "values": {"formation energy": -1.209}, "minus_measured": {"formation energy": 0.083}, "volume_above_measured_percent": 0.5, "notes_on_the_results": {"notes": ["Its formation energy is from hcp Y (space group P6_3/mmc, ferromagnetic in MS2, unlike the real metal) and rhombohedral Sb (space group R-3m)."]}}, {"method": "revTPSS", "program": "VASP 6.6.1", "notes": ["In our tests this functional took one or more elements, which it isn't run on, to energies that seem too low by over 0.1 eV per atom. A compound could do the same."], "values": {"formation energy": -1.266}, "minus_measured": {"formation energy": 0.026}, "volume_above_measured_percent": 0.0}, {"method": "r²SCAN", "program": "our DFT code", "values": {"formation energy": -1.399, "cohesive energy": 4.73}, "minus_measured": {"formation energy": -0.107, "cohesive energy": -0.1}, "volume_above_measured_percent": 2.2, "vCPU_hours": 0.051, "longest_run": "Our DFT code, r²SCAN relaxation (2 atoms, 12×12×12 k-mesh, 4 steps): 17 s on 4 vCPUs (AMD EPYC 7R43)", "notes_on_the_results": {"notes": ["Its formation energy is from hcp Y (space group P6_3/mmc, ferromagnetic in r²SCAN, unlike the real metal; the moments lower it by about 40 meV per atom) and rhombohedral Sb (space group R-3m)."]}}, {"method": "r²SCAN", "program": "VASP 6.6.1", "values": {"formation energy": -1.399, "cohesive energy": 4.73}, "minus_measured": {"formation energy": -0.107, "cohesive energy": -0.1}, "volume_above_measured_percent": 2.3, "notes_on_the_results": {"notes": ["Its formation energy is from hcp Y (space group P6_3/mmc, ferromagnetic in r²SCAN, unlike the real metal; the moments lower it by about 40 meV per atom) and rhombohedral Sb (space group R-3m)."]}}, {"method": "r²SCAN+D3", "program": "our DFT code", "values": {"formation energy": -1.414}, "minus_measured": {"formation energy": -0.122}, "volume_above_measured_percent": 0.5, "vCPU_hours": 0.038, "longest_run": "Our DFT code, r²SCAN+D3 relaxation (2 atoms, 12×12×12 k-mesh, 4 steps): 10 s on 4 vCPUs (Intel Xeon)", "notes_on_the_results": {"notes": ["Its formation energy is from hcp Y (space group P6_3/mmc, ferromagnetic in r²SCAN+D3, unlike the real metal; the moments lower it by about 40 meV per atom) and rhombohedral Sb (space group R-3m)."]}}, {"method": "r²SCAN+D4", "program": "our DFT code", "values": {"formation energy": -1.404}, "minus_measured": {"formation energy": -0.112}, "volume_above_measured_percent": 1.2, "vCPU_hours": 0.032, "longest_run": "Our DFT code, r²SCAN+D4 relaxation (2 atoms, 12×12×12 k-mesh, 4 steps): 6 s on 4 vCPUs (AMD EPYC)", "notes_on_the_results": {"notes": ["Its formation energy is from hcp Y (space group P6_3/mmc, ferromagnetic in r²SCAN+D4, unlike the real metal; the moments lower it by about 40 meV per atom) and rhombohedral Sb (space group R-3m)."]}}, {"method": "r²SCAN+rVV10", "program": "our DFT code", "values": {"formation energy": -1.405, "cohesive energy": 4.97}, "minus_measured": {"formation energy": -0.113, "cohesive energy": 0.14}, "volume_above_measured_percent": 1.0, "vCPU_hours": 0.04, "longest_run": "Our DFT code, r²SCAN+rVV10 relaxation (2 atoms, 15×15×15 k-mesh, 3 steps): 8 s on 4 vCPUs (AMD EPYC)", "notes_on_the_results": {"notes": ["Its formation energy is from hcp Y (space group P6_3/mmc, ferromagnetic in r²SCAN+rVV10, unlike the real metal; the moments lower it by about 40 meV per atom) and rhombohedral Sb (space group R-3m)."]}}, {"method": "SCAN", "program": "VASP 6.6.1", "values": {"formation energy": -1.295}, "minus_measured": {"formation energy": -0.003}, "volume_above_measured_percent": 1.7, "notes_on_the_results": {"notes": ["Its formation energy is from hcp Y (space group P6_3/mmc, ferromagnetic in SCAN, unlike the real metal) and rhombohedral Sb (space group R-3m)."]}}, {"method": "r²SCAN+rVV10, corrected for spin–orbit coupling", "program": "our DFT code", "structure_from": "r²SCAN+rVV10", "spin_orbit_shift_from": {"formation energy": "r²SCAN+rVV10+SOC in our DFT code"}, "values": {"formation energy": -1.408}, "minus_measured": {"formation energy": -0.116}, "vCPU_hours": 0.014, "longest_run": "Our DFT code, r²SCAN+rVV10+SOC single point with density of states (2 atoms, 13×13×13 k-mesh): 13 s on 4 vCPUs (AMD EPYC)", "notes_on_the_results": {"notes": ["Its formation energy is from hcp Y (space group P6_3/mmc, ferromagnetic in r²SCAN+rVV10, unlike the real metal; the moments lower it by about 40 meV per atom) and rhombohedral Sb (space group R-3m)."]}}, {"method": "r²SCAN, corrected for spin–orbit coupling", "program": "our DFT code", "structure_from": "r²SCAN", "spin_orbit_shift_from": {"formation energy": "r²SCAN+SOC in our DFT code"}, "values": {"formation energy": -1.402}, "minus_measured": {"formation energy": -0.11}, "vCPU_hours": 0.013, "longest_run": "Our DFT code, r²SCAN+SOC single point with density of states (2 atoms, 13×13×13 k-mesh): 12 s on 4 vCPUs (AMD EPYC)", "notes_on_the_results": {"notes": ["Its formation energy is from hcp Y (space group P6_3/mmc, ferromagnetic in r²SCAN, unlike the real metal; the moments lower it by about 40 meV per atom) and rhombohedral Sb (space group R-3m)."]}}], "hybrid functionals": [{"method": "HSE06", "program": "our DFT code", "values": {"formation energy": -1.38}, "minus_measured": {"formation energy": -0.088}, "volume_above_measured_percent": 1.4, "vCPU_hours": 0.3, "longest_run": "Our DFT code, HSE06 relaxation (2 atoms, 9×9×9 k-mesh, 4 steps): 55 s on 16 vCPUs (AMD EPYC)", "notes_on_the_results": {"notes": ["Its formation energy is from hcp Y (space group P6_3/mmc, ferromagnetic in the lowest state that our search found in HSE06, unlike the real metal; the moments lower it by about 50 meV per atom) and rhombohedral Sb (space group R-3m)."]}}, {"method": "HSE06+D3", "program": "our DFT code", "values": {"formation energy": -1.436}, "minus_measured": {"formation energy": -0.144}, "volume_above_measured_percent": -3.9, "vCPU_hours": 0.51, "longest_run": "Our DFT code, HSE06+D3 relaxation (2 atoms, 9×9×9 k-mesh, 5 steps): 1.8 min on 16 vCPUs (AMD EPYC)", "notes_on_the_results": {"notes": ["Its formation energy is from hcp Y (space group P6_3/mmc, antiferromagnetic in the lowest state that our search found in HSE06+D3, unlike the real metal) and rhombohedral Sb (space group R-3m)."]}}, {"method": "HSEsol", "program": "our DFT code", "values": {"formation energy": -1.407}, "minus_measured": {"formation energy": -0.115}, "volume_above_measured_percent": -1.5, "vCPU_hours": 0.38, "longest_run": "Our DFT code, HSEsol relaxation (2 atoms, 9×9×9 k-mesh, 6 steps): 74 s on 16 vCPUs (AMD EPYC)", "notes_on_the_results": {"notes": ["Its formation energy is from hcp Y (space group P6_3/mmc, ferromagnetic in the lowest state that our search found in HSEsol, unlike the real metal) and rhombohedral Sb (space group R-3m)."]}}, {"method": "PBE0", "program": "our DFT code", "values": {"formation energy": -1.396}, "minus_measured": {"formation energy": -0.104}, "volume_above_measured_percent": 1.5, "vCPU_hours": 0.29, "longest_run": "Our DFT code, PBE0 relaxation (2 atoms, 9×9×9 k-mesh, 4 steps): 54 s on 16 vCPUs (AMD EPYC)", "notes_on_the_results": {"notes": ["Its formation energy is from hcp Y (space group P6_3/mmc, ferromagnetic in the lowest state that our search found in PBE0, unlike the real metal) and rhombohedral Sb (space group R-3m)."]}}, {"method": "r²SCAN0", "program": "our DFT code", "values": {"formation energy": -1.524}, "minus_measured": {"formation energy": -0.232}, "volume_above_measured_percent": 1.8, "vCPU_hours": 0.29, "longest_run": "Our DFT code, r²SCAN0 relaxation (2 atoms, 9×9×9 k-mesh, 4 steps): 54 s on 16 vCPUs (AMD EPYC)", "notes_on_the_results": {"notes": ["Its formation energy is from hcp Y (space group P6_3/mmc, antiferromagnetic in the lowest state that our search found in r²SCAN0, unlike the real metal) and rhombohedral Sb (space group R-3m)."]}}, {"method": "r²SCANh", "program": "our DFT code", "values": {"formation energy": -1.45}, "minus_measured": {"formation energy": -0.158}, "volume_above_measured_percent": 2.2, "vCPU_hours": 0.21, "longest_run": "Our DFT code, r²SCANh relaxation (2 atoms, 9×9×9 k-mesh, 2 steps): 37 s on 16 vCPUs (AMD EPYC)", "notes_on_the_results": {"notes": ["Its formation energy is from hcp Y (space group P6_3/mmc, ferromagnetic in the lowest state that our search found in r²SCANh, unlike the real metal; the moments lower it by about 75 meV per atom) and rhombohedral Sb (space group R-3m)."]}}, {"method": "HSE06, corrected for spin–orbit coupling", "program": "our DFT code", "structure_from": "HSE06", "spin_orbit_shift_from": {"formation energy": "r²SCAN+SOC in our DFT code"}, "values": {"formation energy": -1.383}, "minus_measured": {"formation energy": -0.091}, "vCPU_hours": 0.014, "longest_run": "Our DFT code, r²SCAN+SOC single point with density of states (2 atoms, 13×13×13 k-mesh): 13 s on 4 vCPUs (AMD EPYC)", "notes_on_the_results": {"notes": ["Its formation energy is from hcp Y (space group P6_3/mmc, ferromagnetic in the lowest state that our search found in HSE06, unlike the real metal; the moments lower it by about 50 meV per atom) and rhombohedral Sb (space group R-3m)."]}}]}, "without_a_value": [{"methods": ["AM05 in VASP"], "why": "Our set-up doesn't run it."}, {"methods": ["optB88-vdW in VASP"], "why": "Our set-up doesn't run it."}, {"methods": ["B3LYP in our DFT code"], "why": "It ran, and gave no value of this that we count. Its report says: Elemental Sb couldn't be calculated in B3LYP, so there is no formation energy."}, {"methods": ["OFR2 in VASP"], "why": "Our set-up doesn't run it."}]}